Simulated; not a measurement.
{"formula": "Sb2Te2Se", "space_group": "R-3m", "property": "cell", "units": {"volume": "Å³ per atom", "a": "Å", "c": "Å"}, "notes": ["The measured volume is a single paper's, mostly at room temperature, and other papers' can differ from it by 1 or 2%.", "A calculated cell leaves out zero-point and thermal expansion, unless its method names them.", "The starting structure is a measured one from the Crystallography Open Database, with 5 atoms in the primitive cell.", "A method without structure_from relaxed the crystal itself. Its time sums all of its runs on this crystal, with any search of magnetic orders. A method with structure_from starts from that ground state, whose runs its time leaves out, and so does one with relaxed_again_from, which then relaxes the crystal by its own method. Runs on elements and free atoms, which many crystals share, are mostly left out too. Machines differ, so like runs' times can differ severalfold. K-points are counted before symmetry."], "caution": "Some of these results are doubtful; see the notes after them.", "measured": [{"quantity": "volume", "value": 30.32, "conditions": "at 302 K", "source": "Anderson and Krause, Acta Crystallographica B, 1974; COD 9007591"}, {"quantity": "a", "value": 4.188, "conditions": "at 302 K", "source": "Anderson and Krause, Acta Crystallographica B, 1974; COD 9007591"}, {"quantity": "c", "value": 29.937, "conditions": "at 302 K", "source": "Anderson and Krause, Acta Crystallographica B, 1974; COD 9007591"}], "calculated": {"the local density approximation": [{"method": "LDA", "program": "our DFT code", "values": {"volume": 29.0, "a": 4.156, "c": 29.072}, "minus_measured": {"volume": -1.32, "a": -0.032, "c": -0.865}, "volume_above_measured_percent": -4.3, "vCPU_hours": 0.12, "longest_run": "Our DFT code, LDA relaxation (5 atoms, 338 k-points, 8 steps): 12 s on 4 vCPUs (AMD EPYC)"}], "GGAs": [{"method": "AM05", "program": "VASP 6.6.1", "values": {"volume": 30.55, "a": 4.186, "c": 30.193}, "minus_measured": {"volume": 0.23, "a": -0.002, "c": 0.256}, "volume_above_measured_percent": 0.8}, {"method": "BLYP", "program": "our DFT code", "caution": "Some of these results are doubtful; see the notes after them.", "values": {"volume": 54.62}, "minus_measured": {"volume": 24.3}, "volume_above_measured_percent": 80.2, "vCPU_hours": 0.18, "longest_run": "Our DFT code, BLYP relaxation (5 atoms, 121 k-points, 28 steps): 32 s on 4 vCPUs (AMD EPYC)"}, {"method": "PBE", "program": "our DFT code", "values": {"volume": 32.97, "a": 4.242, "c": 31.738}, "minus_measured": {"volume": 2.65, "a": 0.054, "c": 1.801}, "volume_above_measured_percent": 8.8, "vCPU_hours": 0.1, "longest_run": "Our DFT code, PBE relaxation (5 atoms, 121 k-points, 7 steps): 18 s on 4 vCPUs (AMD EPYC)"}, {"method": "PBEsol", "program": "our DFT code", "values": {"volume": 29.81, "a": 4.181, "c": 29.538}, "minus_measured": {"volume": -0.51, "a": -0.007, "c": -0.399}, "volume_above_measured_percent": -1.7, "vCPU_hours": 0.13, "longest_run": "Our DFT code, PBEsol relaxation (5 atoms, 338 k-points, 6 steps): 8 s on 4 vCPUs (AMD EPYC)"}, {"method": "revPBE", "program": "our DFT code", "caution": "Some of these results are doubtful; see the notes after them.", "values": {"volume": 44.07}, "minus_measured": {"volume": 13.75}, "volume_above_measured_percent": 45.4, "vCPU_hours": 0.16, "longest_run": "Our DFT code, revPBE relaxation (5 atoms, 64 k-points, 12 steps): 25 s on 4 vCPUs (AMD EPYC)"}, {"method": "RPBE", "program": "our DFT code", "caution": "Some of these results are doubtful; see the notes after them.", "values": {"volume": 40.4, "a": 4.281, "c": 38.18}, "minus_measured": {"volume": 10.08, "a": 0.093, "c": 8.243}, "volume_above_measured_percent": 33.3, "vCPU_hours": 0.19, "longest_run": "Our DFT code, RPBE relaxation (5 atoms, 64 k-points, 16 steps): 28 s on 4 vCPUs (AMD EPYC)"}], "GGAs with dispersion forces": [{"method": "BEEF-vdW", "program": "VASP 6.6.1", "values": {"volume": 33.71, "a": 4.281, "c": 31.862}, "minus_measured": {"volume": 3.39, "a": 0.093, "c": 1.925}, "volume_above_measured_percent": 11.2}, {"method": "optB86b-vdW", "program": "VASP 6.6.1", "values": {"volume": 30.78, "a": 4.225, "c": 29.87}, "minus_measured": {"volume": 0.46, "a": 0.037, "c": -0.067}, "volume_above_measured_percent": 1.5}, {"method": "optB88-vdW", "program": "VASP 6.6.1", "values": {"volume": 31.67, "a": 4.258, "c": 30.262}, "minus_measured": {"volume": 1.35, "a": 0.07, "c": 0.325}, "volume_above_measured_percent": 4.5}, {"method": "PBE+D3", "program": "our DFT code", "values": {"volume": 29.79, "a": 4.186, "c": 29.442}, "minus_measured": {"volume": -0.53, "a": -0.002, "c": -0.495}, "volume_above_measured_percent": -1.7, "vCPU_hours": 0.13, "longest_run": "Our DFT code, PBE+D3 relaxation (5 atoms, 338 k-points, 6 steps): 15 s on 4 vCPUs (AMD EPYC)"}, {"method": "rev-vdW-DF2", "program": "VASP 6.6.1", "values": {"volume": 30.91, "a": 4.233, "c": 29.88}, "minus_measured": {"volume": 0.59, "a": 0.045, "c": -0.057}, "volume_above_measured_percent": 2.0}, {"method": "revPBE+D3", "program": "our DFT code", "values": {"volume": 28.92, "a": 4.155, "c": 29.018}, "minus_measured": {"volume": -1.4, "a": -0.033, "c": -0.919}, "volume_above_measured_percent": -4.6, "vCPU_hours": 0.24, "longest_run": "Our DFT code, revPBE+D3 single point with band energies (5 atoms, 200 k-points, bands at 597 k-points): 31 s on 16 vCPUs (Intel Xeon)"}, {"method": "rVV10", "program": "VASP 6.6.1", "values": {"volume": 32.56, "a": 4.302, "c": 30.469}, "minus_measured": {"volume": 2.24, "a": 0.114, "c": 0.532}, "volume_above_measured_percent": 7.4}, {"method": "vdW-DF-cx", "program": "VASP 6.6.1", "values": {"volume": 30.07, "a": 4.2, "c": 29.526}, "minus_measured": {"volume": -0.25, "a": 0.012, "c": -0.411}, "volume_above_measured_percent": -0.8}, {"method": "vdW-DF2", "program": "VASP 6.6.1", "values": {"volume": 36.08, "a": 4.414, "c": 32.07}, "minus_measured": {"volume": 5.76, "a": 0.226, "c": 2.133}, "volume_above_measured_percent": 19.0}, {"method": "vdW-DF3-opt2", "program": "VASP 6.6.1", "values": {"volume": 30.67, "a": 4.226, "c": 29.741}, "minus_measured": {"volume": 0.35, "a": 0.038, "c": -0.196}, "volume_above_measured_percent": 1.2}], "meta-GGAs": [{"method": "LAK", "program": "VASP 6.6.1", "values": {"volume": 34.36, "a": 4.312, "c": 32.013}, "minus_measured": {"volume": 4.04, "a": 0.124, "c": 2.076}, "volume_above_measured_percent": 13.3}, {"method": "MS2", "program": "VASP 6.6.1", "values": {"volume": 30.45, "a": 4.183, "c": 30.138}, "minus_measured": {"volume": 0.13, "a": -0.005, "c": 0.201}, "volume_above_measured_percent": 0.4, "notes_on_the_results": {"notes": ["With the PAW file Sb_sv_GW, MS2's forces can be rough on this run's grid, so the atoms' positions and the cell may be slightly off."]}}, {"method": "OFR2", "program": "VASP 6.6.1", "values": {"volume": 30.53, "a": 4.183, "c": 30.221}, "minus_measured": {"volume": 0.21, "a": -0.005, "c": 0.284}, "volume_above_measured_percent": 0.7}, {"method": "revTPSS", "program": "VASP 6.6.1", "values": {"volume": 30.84, "a": 4.188, "c": 30.455}, "minus_measured": {"volume": 0.52, "a": 0.0, "c": 0.518}, "volume_above_measured_percent": 1.7}, {"method": "r²SCAN", "program": "our DFT code", "values": {"volume": 32.34, "a": 4.22, "c": 31.446}, "minus_measured": {"volume": 2.02, "a": 0.032, "c": 1.509}, "volume_above_measured_percent": 6.7, "vCPU_hours": 0.099, "longest_run": "Our DFT code, r²SCAN relaxation (5 atoms, 338 k-points, 6 steps): 37 s on 4 vCPUs (AMD EPYC)"}, {"method": "r²SCAN", "program": "VASP 6.6.1", "values": {"volume": 32.28, "a": 4.223, "c": 31.346}, "minus_measured": {"volume": 1.96, "a": 0.035, "c": 1.409}, "volume_above_measured_percent": 6.5}, {"method": "r²SCAN+D3", "program": "our DFT code", "values": {"volume": 30.97, "a": 4.196, "c": 30.472}, "minus_measured": {"volume": 0.65, "a": 0.008, "c": 0.535}, "volume_above_measured_percent": 2.2, "vCPU_hours": 0.099, "longest_run": "Our DFT code, r²SCAN+D3 relaxation (5 atoms, 121 k-points, 7 steps): 14 s on 4 vCPUs (AMD EPYC)"}, {"method": "r²SCAN+D4", "program": "our DFT code", "values": {"volume": 31.3, "a": 4.202, "c": 30.705}, "minus_measured": {"volume": 0.98, "a": 0.014, "c": 0.768}, "volume_above_measured_percent": 3.3, "vCPU_hours": 0.15, "longest_run": "Our DFT code, r²SCAN+D4 relaxation (5 atoms, 338 k-points, 6 steps): 49 s on 4 vCPUs (AMD EPYC 7R43)"}, {"method": "r²SCAN+rVV10", "program": "our DFT code", "values": {"volume": 31.05, "a": 4.199, "c": 30.499}, "minus_measured": {"volume": 0.73, "a": 0.011, "c": 0.562}, "volume_above_measured_percent": 2.4, "vCPU_hours": 0.12, "longest_run": "Our DFT code, r²SCAN+rVV10 single point with band energies (5 atoms, 169 k-points, bands at 88 k-points): 13 s on 4 vCPUs (AMD EPYC)"}, {"method": "SCAN", "program": "VASP 6.6.1", "values": {"volume": 31.52, "a": 4.212, "c": 30.779}, "minus_measured": {"volume": 1.2, "a": 0.024, "c": 0.842}, "volume_above_measured_percent": 4.0}], "hybrid functionals": [{"method": "B3LYP", "program": "our DFT code", "caution": "Some of these results are doubtful; see the notes after them.", "values": {"volume": 50.65}, "minus_measured": {"volume": 20.33}, "volume_above_measured_percent": 67.1, "vCPU_hours": 0.92, "longest_run": "Our DFT code, B3LYP relaxation (5 atoms, 50 k-points, 21 steps): 93 s on 16 vCPUs (AMD EPYC)"}, {"method": "HSE06+D3", "program": "our DFT code", "values": {"volume": 29.56, "a": 4.124, "c": 30.1}, "minus_measured": {"volume": -0.76, "a": -0.064, "c": 0.163}, "volume_above_measured_percent": -2.5, "vCPU_hours": 0.62, "longest_run": "Our DFT code, HSE06+D3 relaxation (5 atoms, 64 k-points, 7 steps): 32 s on 16 vCPUs (Intel Xeon)"}, {"method": "HSEsol", "program": "our DFT code", "values": {"volume": 29.98, "a": 4.162, "c": 29.976}, "minus_measured": {"volume": -0.34, "a": -0.026, "c": 0.039}, "volume_above_measured_percent": -1.1, "vCPU_hours": 3.3, "longest_run": "Our DFT code, HSEsol relaxation (5 atoms, 50 k-points, 7 steps): 3.5 min on 16 vCPUs (AMD EPYC)"}, {"method": "PBE0", "program": "our DFT code", "values": {"volume": 32.21, "a": 4.192, "c": 31.749}, "minus_measured": {"volume": 1.89, "a": 0.004, "c": 1.812}, "volume_above_measured_percent": 6.2, "vCPU_hours": 0.36, "longest_run": "Our DFT code, r²SCAN relaxation (5 atoms, 338 k-points, 6 steps): 37 s on 4 vCPUs (AMD EPYC)"}, {"method": "r²SCAN0", "program": "our DFT code", "values": {"volume": 31.93, "a": 4.187, "c": 31.539}, "minus_measured": {"volume": 1.61, "a": -0.001, "c": 1.602}, "volume_above_measured_percent": 5.3, "vCPU_hours": 0.37, "longest_run": "Our DFT code, r²SCAN relaxation (5 atoms, 338 k-points, 6 steps): 37 s on 4 vCPUs (AMD EPYC)"}, {"method": "r²SCANh", "program": "our DFT code", "values": {"volume": 32.1, "a": 4.205, "c": 31.444}, "minus_measured": {"volume": 1.78, "a": 0.017, "c": 1.507}, "volume_above_measured_percent": 5.9, "vCPU_hours": 0.56, "longest_run": "Our DFT code, r²SCANh single point with band energies (5 atoms, 100 k-points, bands at 5 k-points): 77 s on 16 vCPUs (Intel Xeon)"}]}, "notes_on_the_results": {"notes_on_several_methods": [{"methods": ["BLYP", "revPBE", "RPBE", "B3LYP"], "note": "Its relaxation moved far from the starting structure, so its bonding may differ from the real crystal's."}, {"methods": ["BLYP", "revPBE", "RPBE", "B3LYP"], "note": "Its layers, chains or molecules are all but unbound in this functional, so its volume probably depends on where the relaxation stopped."}]}}